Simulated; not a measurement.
{"formula": "YGa2", "space_group": "P6/mmm", "property": "formation and cohesive energy", "units": {"formation energy": "eV per atom", "cohesive energy": "eV per atom"}, "notes": ["A measured enthalpy of formation is usually for about 298 K, and from the elements in their standard states. It includes zero-point motion and the heat that the compound and its elements take up from 0 K, which a calculated formation energy leaves out.", "The measured volume is a single paper's, mostly at room temperature, and other papers' can differ from it by 1 or 2%.", "The starting structure is a measured one from the Crystallography Open Database, with 3 atoms in the primitive cell.", "A method without structure_from relaxed the crystal itself. Its time sums all of its runs on this crystal, with any search of magnetic orders. A method with structure_from starts from that ground state, whose runs its time leaves out, and so does one with relaxed_again_from, which then relaxes the crystal by its own method. Runs on elements and free atoms, which many crystals share, are mostly left out too. Machines differ, so like runs' times can differ severalfold. K-points are counted before symmetry."], "measured": [{"quantity": "enthalpy of formation", "value": -0.706, "conditions": "give or take 0.024, by direct synthesis calorimetry, taken here to be of the form with space group P6/mmm", "source": "Meschel and Kleppa, Journal of Alloys and Compounds, 2000"}, {"quantity": "cohesive energy", "value": 4.04, "conditions": "as an enthalpy, which we made from the first enthalpy of formation above and the elements' measured enthalpies of atomisation at 298 K", "source": "for the elements, Li, A Compendium of Geochemistry, 2000, Table I-2, mostly from the NBS tables of 1982; McBride et al., NASA Glenn Coefficients for Calculating Thermodynamic Properties of Individual Species, 2002", "remark": "Vibrations, and the free atoms' spin–orbit coupling, usually put such a value below the cohesive energy that is calculated without them, most of all with light or with heavy elements."}], "calculated": {"learned potentials": [{"method": "MACE-MPA-0 (a learned potential that was trained on PBE), at its own relaxed structure and not DFT's", "program": "UPET 0.3.1; MACE 0.3.16; ASE 3.30", "values": {"formation energy": -0.675}, "minus_measured": {"formation energy": 0.031}, "vCPU_hours": 0.35, "longest_run": "The learned potentials MACE-MPA-0, PET-MAD, PET-OMat and PET-OMATPES, relaxation in each (32 atoms): 48 s on 4 vCPUs (AMD EPYC)", "time_is_shared_with": ["PET-MAD", "PET-OMATPES", "PET-OMat"]}, {"method": "PET-MAD (a learned potential that was trained on r²SCAN), at its own relaxed structure and not DFT's", "program": "UPET 0.3.1; MACE 0.3.16; ASE 3.30", "values": {"formation energy": -0.776}, "minus_measured": {"formation energy": -0.07}, "vCPU_hours": 0.35, "longest_run": "The learned potentials MACE-MPA-0, PET-MAD, PET-OMat and PET-OMATPES, relaxation in each (32 atoms): 48 s on 4 vCPUs (AMD EPYC)", "time_is_shared_with": ["PET-OMATPES", "PET-OMat", "MACE-MPA-0"]}, {"method": "PET-OMat (a learned potential that was trained on PBE), at its own relaxed structure and not DFT's", "program": "UPET 0.3.1; MACE 0.3.16; ASE 3.30", "values": {"formation energy": -0.654}, "minus_measured": {"formation energy": 0.052}, "vCPU_hours": 0.35, "longest_run": "The learned potentials MACE-MPA-0, PET-MAD, PET-OMat and PET-OMATPES, relaxation in each (32 atoms): 48 s on 4 vCPUs (AMD EPYC)", "time_is_shared_with": ["PET-MAD", "PET-OMATPES", "MACE-MPA-0"]}, {"method": "PET-OMATPES (a learned potential that was trained on r²SCAN), at its own relaxed structure and not DFT's", "program": "UPET 0.3.1; MACE 0.3.16; ASE 3.30", "values": {"formation energy": -0.784}, "minus_measured": {"formation energy": -0.078}, "vCPU_hours": 0.35, "longest_run": "The learned potentials MACE-MPA-0, PET-MAD, PET-OMat and PET-OMATPES, relaxation in each (32 atoms): 48 s on 4 vCPUs (AMD EPYC)", "time_is_shared_with": ["PET-MAD", "PET-OMat", "MACE-MPA-0"]}], "the local density approximation": [{"method": "LDA", "program": "our DFT code", "notes": ["Its PAW files were made for PBE, and in tests two programs' LDA formation energies typically differed by 0.01 eV per atom, and by 0.02 in oxides."], "values": {"formation energy": -0.749}, "minus_measured": {"formation energy": -0.043}, "volume_above_measured_percent": -7.5, "vCPU_hours": 0.048, "longest_run": "Our DFT code, LDA relaxation (3 atoms, 4,352 k-points, 6 steps): 14 s on 4 vCPUs (AMD EPYC)"}], "GGAs": [{"method": "BLYP", "program": "our DFT code", "values": {"formation energy": -0.585}, "minus_measured": {"formation energy": 0.121}, "volume_above_measured_percent": 5.1, "vCPU_hours": 0.049, "longest_run": "Our DFT code, BLYP relaxation (3 atoms, 16×16×16 k-mesh, 5 steps): 13 s on 4 vCPUs (Intel Xeon)"}, {"method": "PBE", "program": "VASP 6.6.1", "values": {"formation energy": -0.664}, "minus_measured": {"formation energy": 0.042}, "volume_above_measured_percent": 0.2}, {"method": "PBE", "program": "our DFT code", "values": {"formation energy": -0.666}, "minus_measured": {"formation energy": 0.04}, "volume_above_measured_percent": 0.1, "vCPU_hours": 0.047, "longest_run": "Our DFT code, PBE relaxation (3 atoms, 16×16×16 k-mesh, 5 steps): 12 s on 4 vCPUs (Intel Xeon)"}, {"method": "PBEsol", "program": "our DFT code", "values": {"formation energy": -0.721}, "minus_measured": {"formation energy": -0.015}, "volume_above_measured_percent": -4.4, "vCPU_hours": 0.039, "longest_run": "Our DFT code, PBEsol relaxation (3 atoms, 4,352 k-points, 5 steps): 8 s on 4 vCPUs (Intel Xeon)"}, {"method": "PBEsol", "program": "VASP 6.6.1", "values": {"formation energy": -0.719}, "minus_measured": {"formation energy": -0.013}, "volume_above_measured_percent": -4.3}, {"method": "revPBE", "program": "our DFT code", "values": {"formation energy": -0.645}, "minus_measured": {"formation energy": 0.061}, "volume_above_measured_percent": 2.3, "vCPU_hours": 0.049, "longest_run": "Our DFT code, revPBE relaxation (3 atoms, 16×16×16 k-mesh, 5 steps): 12 s on 4 vCPUs (AMD EPYC)"}, {"method": "RPBE", "program": "our DFT code", "values": {"formation energy": -0.637}, "minus_measured": {"formation energy": 0.069}, "volume_above_measured_percent": 3.2, "vCPU_hours": 0.049, "longest_run": "Our DFT code, RPBE relaxation (3 atoms, 16×16×16 k-mesh, 5 steps): 14 s on 4 vCPUs (AMD EPYC)"}], "GGAs with dispersion forces": [{"method": "BEEF-vdW", "program": "VASP 6.6.1", "values": {"formation energy": -0.62}, "minus_measured": {"formation energy": 0.086}, "volume_above_measured_percent": 0.9}, {"method": "optB86b-vdW", "program": "VASP 6.6.1", "values": {"formation energy": -0.696}, "minus_measured": {"formation energy": 0.01}, "volume_above_measured_percent": -2.3}, {"method": "PBE+D3", "program": "our DFT code", "values": {"formation energy": -0.713}, "minus_measured": {"formation energy": -0.007}, "volume_above_measured_percent": -3.8, "vCPU_hours": 0.049, "longest_run": "Our DFT code, PBE+D3 relaxation (3 atoms, 4,352 k-points, 5 steps): 13 s on 4 vCPUs (Intel Xeon)"}, {"method": "rev-vdW-DF2", "program": "VASP 6.6.1", "values": {"formation energy": -0.685}, "minus_measured": {"formation energy": 0.021}, "volume_above_measured_percent": -1.8}, {"method": "revPBE+D3", "program": "our DFT code", "values": {"formation energy": -0.728}, "minus_measured": {"formation energy": -0.022}, "volume_above_measured_percent": -4.9, "vCPU_hours": 0.048, "longest_run": "Our DFT code, revPBE+D3 relaxation (3 atoms, 4,352 k-points, 5 steps): 12 s on 4 vCPUs (AMD EPYC)"}, {"method": "rVV10", "program": "VASP 6.6.1", "values": {"formation energy": -0.597}, "minus_measured": {"formation energy": 0.109}, "volume_above_measured_percent": 1.3}, {"method": "vdW-DF-cx", "program": "VASP 6.6.1", "values": {"formation energy": -0.717}, "minus_measured": {"formation energy": -0.011}, "volume_above_measured_percent": -3.5}, {"method": "vdW-DF2", "program": "VASP 6.6.1", "values": {"formation energy": -0.483}, "minus_measured": {"formation energy": 0.223}, "volume_above_measured_percent": 7.7}, {"method": "vdW-DF3-opt2", "program": "VASP 6.6.1", "values": {"formation energy": -0.689}, "minus_measured": {"formation energy": 0.017}, "volume_above_measured_percent": -2.3}, {"method": "BEEF-vdW, with its ensemble's spread", "program": "VASP 6.6.1", "relaxed_again_from": "r²SCAN", "uncertainty_of_the_calculation": {"formation energy": 0.11}, "values": {"formation energy": -0.62}, "minus_measured": {"formation energy": 0.086}}], "meta-GGAs": [{"method": "LAK", "program": "VASP 6.6.1", "values": {"formation energy": -0.713}, "minus_measured": {"formation energy": -0.007}, "volume_above_measured_percent": 2.3, "notes_on_the_results": {"notes": ["Its formation energy is from hcp Y (space group P6_3/mmc, ferromagnetic in LAK, unlike the real metal) and α-Ga (space group Cmce)."]}}, {"method": "MS2", "program": "VASP 6.6.1", "values": {"formation energy": -0.733}, "minus_measured": {"formation energy": -0.027}, "volume_above_measured_percent": -2.8, "notes_on_the_results": {"notes": ["Its formation energy is from hcp Y (space group P6_3/mmc, ferromagnetic in MS2, unlike the real metal) and α-Ga (space group Cmce)."]}}, {"method": "revTPSS", "program": "VASP 6.6.1", "notes": ["In our tests this functional took one or more elements, which it isn't run on, to energies that seem too low by over 0.1 eV per atom. A compound could do the same."], "values": {"formation energy": -0.758}, "minus_measured": {"formation energy": -0.052}, "volume_above_measured_percent": -3.7}, {"method": "r²SCAN", "program": "our DFT code", "values": {"formation energy": -0.773, "cohesive energy": 4.04}, "minus_measured": {"formation energy": -0.067, "cohesive energy": 0.0}, "volume_above_measured_percent": -1.4, "vCPU_hours": 0.056, "longest_run": "Our DFT code, r²SCAN relaxation (3 atoms, 9×9×9 k-mesh, 5 steps): 12 s on 4 vCPUs (Intel Xeon Platinum 8175M)", "notes_on_the_results": {"notes": ["Its formation energy is from hcp Y (space group P6_3/mmc, ferromagnetic in r²SCAN, unlike the real metal; the moments lower it by about 40 meV per atom) and α-Ga (space group Cmce)."]}}, {"method": "r²SCAN", "program": "VASP 6.6.1", "values": {"formation energy": -0.774, "cohesive energy": 4.04}, "minus_measured": {"formation energy": -0.068, "cohesive energy": 0.0}, "volume_above_measured_percent": -1.3, "notes_on_the_results": {"notes": ["Its formation energy is from hcp Y (space group P6_3/mmc, ferromagnetic in r²SCAN, unlike the real metal; the moments lower it by about 40 meV per atom) and α-Ga (space group Cmce)."]}}, {"method": "r²SCAN", "program": "ABINIT 10.8.3", "values": {"formation energy": -0.772}, "minus_measured": {"formation energy": -0.066}, "volume_above_measured_percent": -1.3, "notes_on_the_results": {"notes": ["Its formation energy is from hcp Y (space group P6_3/mmc, ferromagnetic in r²SCAN, unlike the real metal; the moments lower it by about 40 meV per atom) and α-Ga (space group Cmce)."]}}, {"method": "r²SCAN+D3", "program": "our DFT code", "values": {"formation energy": -0.795}, "minus_measured": {"formation energy": -0.089}, "volume_above_measured_percent": -3.0, "vCPU_hours": 0.066, "longest_run": "Our DFT code, r²SCAN+D3 relaxation (3 atoms, 9×9×9 k-mesh, 5 steps): 7 s on 4 vCPUs (AMD EPYC)", "notes_on_the_results": {"notes": ["Its formation energy is from hcp Y (space group P6_3/mmc, ferromagnetic in r²SCAN+D3, unlike the real metal; the moments lower it by about 40 meV per atom) and α-Ga (space group Cmce)."]}}, {"method": "r²SCAN+D4", "program": "our DFT code", "values": {"formation energy": -0.778}, "minus_measured": {"formation energy": -0.072}, "volume_above_measured_percent": -2.5, "vCPU_hours": 0.07, "longest_run": "Our DFT code, r²SCAN+D4 relaxation (3 atoms, 16×16×16 k-mesh, 5 steps): 8 s on 16 vCPUs (Intel Xeon)", "notes_on_the_results": {"notes": ["Its formation energy is from hcp Y (space group P6_3/mmc, ferromagnetic in r²SCAN+D4, unlike the real metal; the moments lower it by about 40 meV per atom) and α-Ga (space group Cmce)."]}}, {"method": "r²SCAN+rVV10", "program": "our DFT code", "values": {"formation energy": -0.788, "cohesive energy": 4.26}, "minus_measured": {"formation energy": -0.082, "cohesive energy": 0.22}, "volume_above_measured_percent": -2.5, "vCPU_hours": 0.063, "longest_run": "Our DFT code, r²SCAN+rVV10 single point (3 atoms, 6×6×6 k-mesh, spin-polarised): 6 s on 4 vCPUs (Intel Xeon)", "notes_on_the_results": {"notes": ["Its formation energy is from hcp Y (space group P6_3/mmc, ferromagnetic in r²SCAN+rVV10, unlike the real metal; the moments lower it by about 40 meV per atom) and α-Ga (space group Cmce)."]}}, {"method": "SCAN", "program": "VASP 6.6.1", "values": {"formation energy": -0.802}, "minus_measured": {"formation energy": -0.096}, "volume_above_measured_percent": -2.3, "notes_on_the_results": {"notes": ["Its formation energy is from hcp Y (space group P6_3/mmc, ferromagnetic in SCAN, unlike the real metal) and α-Ga (space group Cmce)."]}}], "hybrid functionals": [{"method": "B3LYP", "program": "our DFT code", "values": {"formation energy": -0.697}, "minus_measured": {"formation energy": 0.009}, "volume_above_measured_percent": 2.8, "vCPU_hours": 1.3, "longest_run": "Our DFT code, B3LYP relaxation (3 atoms, 8×8×8 k-mesh, 5 steps): 4.7 min on 16 vCPUs (AMD EPYC)", "notes_on_the_results": {"notes": ["Its formation energy is from hcp Y (space group P6_3/mmc, antiferromagnetic in the lowest state that our search found in B3LYP, unlike the real metal) and α-Ga (space group Cmce)."]}}, {"method": "HSE06", "program": "our DFT code", "values": {"formation energy": -0.748}, "minus_measured": {"formation energy": -0.042}, "volume_above_measured_percent": -0.6, "vCPU_hours": 0.41, "longest_run": "Our DFT code, HSE06 relaxation (3 atoms, 8×8×8 k-mesh, 4 steps): 80 s on 16 vCPUs (Intel Xeon)", "notes_on_the_results": {"notes": ["Its formation energy is from hcp Y (space group P6_3/mmc, ferromagnetic in the lowest state that our search found in HSE06, unlike the real metal; the moments lower it by about 50 meV per atom) and α-Ga (space group Cmce)."]}}, {"method": "HSE06", "program": "VASP 6.6.1", "values": {"formation energy": -0.745}, "minus_measured": {"formation energy": -0.039}, "volume_above_measured_percent": -0.5, "notes_on_the_results": {"notes": ["Its formation energy is from hcp Y (space group P6_3/mmc, ferromagnetic in the lowest state that our search found in HSE06, unlike the real metal; the moments lower it by about 50 meV per atom) and α-Ga (space group Cmce)."]}}, {"method": "HSE06+D3", "program": "our DFT code", "values": {"formation energy": -0.822}, "minus_measured": {"formation energy": -0.116}, "volume_above_measured_percent": -5.5, "vCPU_hours": 0.49, "longest_run": "Our DFT code, HSE06+D3 relaxation (3 atoms, 8×8×8 k-mesh, 5 steps): 95 s on 16 vCPUs (Intel Xeon)", "notes_on_the_results": {"notes": ["Its formation energy is from hcp Y (space group P6_3/mmc, antiferromagnetic in the lowest state that our search found in HSE06+D3, unlike the real metal) and α-Ga (space group Cmce)."]}}, {"method": "HSEsol", "program": "our DFT code", "values": {"formation energy": -0.787}, "minus_measured": {"formation energy": -0.081}, "volume_above_measured_percent": -3.5, "vCPU_hours": 0.55, "longest_run": "Our DFT code, HSEsol relaxation (3 atoms, 8×8×8 k-mesh, 5 steps): 1.9 min on 16 vCPUs (Intel Xeon)", "notes_on_the_results": {"notes": ["Its formation energy is from hcp Y (space group P6_3/mmc, ferromagnetic in the lowest state that our search found in HSEsol, unlike the real metal) and α-Ga (space group Cmce)."]}}, {"method": "PBE0", "program": "our DFT code", "values": {"formation energy": -0.753}, "minus_measured": {"formation energy": -0.047}, "volume_above_measured_percent": -0.9, "vCPU_hours": 0.44, "longest_run": "Our DFT code, PBE0 relaxation (3 atoms, 8×8×8 k-mesh, 4 steps): 86 s on 16 vCPUs (Intel Xeon)", "notes_on_the_results": {"notes": ["Its formation energy is from hcp Y (space group P6_3/mmc, ferromagnetic in the lowest state that our search found in PBE0, unlike the real metal) and α-Ga (space group Cmce)."]}}, {"method": "r²SCAN0", "program": "our DFT code", "values": {"formation energy": -0.808}, "minus_measured": {"formation energy": -0.102}, "volume_above_measured_percent": -1.3, "vCPU_hours": 0.34, "longest_run": "Our DFT code, r²SCAN0 relaxation (3 atoms, 8×8×8 k-mesh, 4 steps): 64 s on 16 vCPUs (AMD EPYC)", "notes_on_the_results": {"notes": ["Its formation energy is from hcp Y (space group P6_3/mmc, antiferromagnetic in the lowest state that our search found in r²SCAN0, unlike the real metal) and α-Ga (space group Cmce)."]}}, {"method": "r²SCANh", "program": "our DFT code", "values": {"formation energy": -0.789}, "minus_measured": {"formation energy": -0.083}, "volume_above_measured_percent": -1.3, "vCPU_hours": 1.1, "longest_run": "Our DFT code, r²SCANh relaxation (3 atoms, 8×8×8 k-mesh, 4 steps): 3.8 min on 16 vCPUs (Intel Xeon)", "notes_on_the_results": {"notes": ["Its formation energy is from hcp Y (space group P6_3/mmc, ferromagnetic in the lowest state that our search found in r²SCANh, unlike the real metal; the moments lower it by about 75 meV per atom) and α-Ga (space group Cmce)."]}}], "the RPA": [{"method": "RPA", "program": "VASP 6.6.1", "structure_from": "r²SCAN", "uncertainty_of_the_calculation": {"formation energy": 0.04, "cohesive energy": 0.11}, "notes": ["The RPA's orbitals, r²SCAN's and not PBEsol's, were chosen here partly because they matched measured energies and volumes slightly better, in tests that may have included this crystal."], "values": {"formation energy": -0.74, "cohesive energy": 3.98}, "minus_measured": {"formation energy": -0.03, "cohesive energy": -0.06}}]}, "without_a_value": [{"methods": ["AM05 in VASP"], "why": "Our set-up doesn't run it."}, {"methods": ["optB88-vdW in VASP"], "why": "Our set-up doesn't run it."}, {"methods": ["r²SCAN-L in VASP"], "why": "Our set-up doesn't run it."}, {"methods": ["OFR2 in VASP"], "why": "Our set-up doesn't run it."}, {"methods": ["AFQMC on cohesion, on r²SCAN in our DFT code"], "why": "Our set-up doesn't run it: As it's set up here, AFQMC walks closed shells at one k-point, so it takes only an insulator without moments, and this crystal isn't one."}, {"methods": ["diffusion Monte Carlo on cohesion, on r²SCAN in our DFT code"], "why": "Our set-up doesn't run it: As it's set up here, diffusion Monte Carlo takes only an insulator without moments, and this crystal isn't one."}]}